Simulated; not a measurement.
{"formula": "HgF2", "space_group": "Fm-3m", "property": "cell", "units": {"volume": "Å³ per atom", "a": "Å"}, "notes": ["The measured volume is a single paper's, mostly at room temperature, and other papers' can differ from it by 1 or 2%.", "A calculated cell leaves out zero-point and thermal expansion, unless its method names them.", "The starting structure is a measured one from the Crystallography Open Database, with 3 atoms in the primitive cell.", "A method without structure_from relaxed the crystal itself. Its time sums all of its runs on this crystal, with any search of magnetic orders. A method with structure_from starts from that ground state, whose runs its time leaves out, and so does one with relaxed_again_from, which then relaxes the crystal by its own method. Runs on elements and free atoms, which many crystals share, are mostly left out too. Machines differ, so like runs' times can differ severalfold. K-points are counted before symmetry."], "measured": [{"quantity": "volume", "value": 14.17, "conditions": "at an unlisted temperature", "source": "Ebert and Woitinek, Zeitschrift für anorganische und allgemeine Chemie, 1933; COD 1010580", "remark": "Cells that old were often given in kX units, and so may be 0.2% too short."}, {"quantity": "a", "value": 5.54, "conditions": "at an unlisted temperature", "source": "Ebert and Woitinek, Zeitschrift für anorganische und allgemeine Chemie, 1933; COD 1010580"}], "calculated": {"learned potentials": [{"method": "MACE-MPA-0 (a learned potential that was trained on PBE), at its own relaxed structure and not DFT's", "program": "UPET 0.3.1; MACE 0.3.16; ASE 3.30", "calculation": "a look by learned potentials", "values": {"volume": 15.19}, "minus_measured": {"volume": 1.02}, "vCPU_hours": 0.37, "longest_run": "The learned potentials MACE-MPA-0, PET-MAD, PET-OMat and PET-OMATPES, relaxation in each (14 atoms): 47 s on 4 vCPUs (Intel Xeon)", "time_is_shared_with": ["PET-MAD", "PET-OMATPES", "PET-OMat"]}, {"method": "PET-MAD (a learned potential that was trained on r²SCAN), at its own relaxed structure and not DFT's", "program": "UPET 0.3.1; MACE 0.3.16; ASE 3.30", "calculation": "a look by learned potentials", "values": {"volume": 14.24}, "minus_measured": {"volume": 0.07}, "vCPU_hours": 0.37, "longest_run": "The learned potentials MACE-MPA-0, PET-MAD, PET-OMat and PET-OMATPES, relaxation in each (14 atoms): 47 s on 4 vCPUs (Intel Xeon)", "time_is_shared_with": ["PET-OMATPES", "PET-OMat", "MACE-MPA-0"]}, {"method": "PET-OMat (a learned potential that was trained on PBE), at its own relaxed structure and not DFT's", "program": "UPET 0.3.1; MACE 0.3.16; ASE 3.30", "calculation": "a look by learned potentials", "values": {"volume": 15.04}, "minus_measured": {"volume": 0.87}, "vCPU_hours": 0.37, "longest_run": "The learned potentials MACE-MPA-0, PET-MAD, PET-OMat and PET-OMATPES, relaxation in each (14 atoms): 47 s on 4 vCPUs (Intel Xeon)", "time_is_shared_with": ["PET-MAD", "PET-OMATPES", "MACE-MPA-0"]}, {"method": "PET-OMATPES (a learned potential that was trained on r²SCAN), at its own relaxed structure and not DFT's", "program": "UPET 0.3.1; MACE 0.3.16; ASE 3.30", "calculation": "a look by learned potentials", "values": {"volume": 14.31}, "minus_measured": {"volume": 0.14}, "vCPU_hours": 0.37, "longest_run": "The learned potentials MACE-MPA-0, PET-MAD, PET-OMat and PET-OMATPES, relaxation in each (14 atoms): 47 s on 4 vCPUs (Intel Xeon)", "time_is_shared_with": ["PET-MAD", "PET-OMat", "MACE-MPA-0"]}], "the local density approximation": [{"method": "LDA", "program": "our DFT code", "values": {"volume": 13.51, "a": 5.453}, "minus_measured": {"volume": -0.66, "a": -0.087}, "volume_above_measured_percent": -4.6, "vCPU_hours": 0.012, "longest_run": "Our DFT code, LDA relaxation (3 atoms, 432 k-points, 4 steps): 3 s on 4 vCPUs (Intel Xeon)"}], "GGAs": [{"method": "AM05", "program": "VASP 6.6.1", "values": {"volume": 14.35, "a": 5.564}, "minus_measured": {"volume": 0.18, "a": 0.024}, "volume_above_measured_percent": 1.3}, {"method": "BLYP", "program": "our DFT code", "values": {"volume": 15.5, "a": 5.709}, "minus_measured": {"volume": 1.33, "a": 0.169}, "volume_above_measured_percent": 9.4, "vCPU_hours": 0.013, "longest_run": "Our DFT code, BLYP relaxation (3 atoms, 432 k-points, 7 steps): 5 s on 4 vCPUs (Intel Xeon)"}, {"method": "PBE", "program": "VASP 6.6.1", "values": {"volume": 15.0, "a": 5.647}, "minus_measured": {"volume": 0.83, "a": 0.107}, "volume_above_measured_percent": 5.9}, {"method": "PBE", "program": "our DFT code", "values": {"volume": 14.98, "a": 5.644}, "minus_measured": {"volume": 0.81, "a": 0.104}, "volume_above_measured_percent": 5.8, "vCPU_hours": 0.012, "longest_run": "Our DFT code, PBE single point with band energies (3 atoms, 8×8×8 k-mesh, bands at 108 k-points): 3 s on 4 vCPUs (Intel Xeon)"}, {"method": "PBEsol", "program": "our DFT code", "values": {"volume": 14.16, "a": 5.539}, "minus_measured": {"volume": -0.01, "a": -0.001}, "volume_above_measured_percent": -0.1, "vCPU_hours": 0.012, "longest_run": "Our DFT code, PBEsol relaxation (3 atoms, 432 k-points, 4 steps): 3 s on 4 vCPUs (AMD EPYC)"}, {"method": "PBEsol", "program": "VASP 6.6.1", "values": {"volume": 14.17, "a": 5.54}, "minus_measured": {"volume": 0.0, "a": 0.0}, "volume_above_measured_percent": 0.0}, {"method": "revPBE", "program": "our DFT code", "values": {"volume": 15.56, "a": 5.715}, "minus_measured": {"volume": 1.39, "a": 0.175}, "volume_above_measured_percent": 9.8, "vCPU_hours": 0.013, "longest_run": "Our DFT code, revPBE relaxation (3 atoms, 6×6×6 k-mesh, 7 steps): 4 s on 4 vCPUs (Intel Xeon)"}, {"method": "RPBE", "program": "our DFT code", "values": {"volume": 15.77, "a": 5.741}, "minus_measured": {"volume": 1.6, "a": 0.201}, "volume_above_measured_percent": 11.3, "vCPU_hours": 0.01, "longest_run": "Our DFT code, RPBE relaxation (3 atoms, 6×6×6 k-mesh, 7 steps): 4 s on 4 vCPUs (AMD EPYC)"}], "GGAs with dispersion forces": [{"method": "BEEF-vdW", "program": "VASP 6.6.1", "values": {"volume": 15.43, "a": 5.699}, "minus_measured": {"volume": 1.26, "a": 0.159}, "volume_above_measured_percent": 8.9}, {"method": "optB86b-vdW", "program": "VASP 6.6.1", "values": {"volume": 14.5, "a": 5.582}, "minus_measured": {"volume": 0.33, "a": 0.042}, "volume_above_measured_percent": 2.3}, {"method": "optB88-vdW", "program": "VASP 6.6.1", "values": {"volume": 14.65, "a": 5.602}, "minus_measured": {"volume": 0.48, "a": 0.062}, "volume_above_measured_percent": 3.4}, {"method": "PBE+D3", "program": "our DFT code", "values": {"volume": 14.69, "a": 5.607}, "minus_measured": {"volume": 0.52, "a": 0.067}, "volume_above_measured_percent": 3.7, "vCPU_hours": 0.014, "longest_run": "Our DFT code, PBE+D3 relaxation (3 atoms, 432 k-points, 5 steps): 3 s on 4 vCPUs (AMD EPYC)"}, {"method": "rev-vdW-DF2", "program": "VASP 6.6.1", "values": {"volume": 14.57, "a": 5.592}, "minus_measured": {"volume": 0.4, "a": 0.052}, "volume_above_measured_percent": 2.8}, {"method": "revPBE+D3", "program": "our DFT code", "values": {"volume": 14.96, "a": 5.641}, "minus_measured": {"volume": 0.79, "a": 0.101}, "volume_above_measured_percent": 5.6, "vCPU_hours": 0.012, "longest_run": "Our DFT code, revPBE+D3 relaxation (3 atoms, 6×6×6 k-mesh, 7 steps): 4 s on 4 vCPUs (Intel Xeon)"}, {"method": "rVV10", "program": "VASP 6.6.1", "values": {"volume": 14.87, "a": 5.629}, "minus_measured": {"volume": 0.7, "a": 0.089}, "volume_above_measured_percent": 4.9}, {"method": "vdW-DF-cx", "program": "VASP 6.6.1", "values": {"volume": 14.34, "a": 5.563}, "minus_measured": {"volume": 0.17, "a": 0.023}, "volume_above_measured_percent": 1.2}, {"method": "vdW-DF2", "program": "VASP 6.6.1", "values": {"volume": 15.73, "a": 5.736}, "minus_measured": {"volume": 1.56, "a": 0.196}, "volume_above_measured_percent": 11.0}, {"method": "vdW-DF3-opt2", "program": "VASP 6.6.1", "values": {"volume": 14.47, "a": 5.578}, "minus_measured": {"volume": 0.3, "a": 0.038}, "volume_above_measured_percent": 2.1}], "meta-GGAs": [{"method": "LAK", "program": "VASP 6.6.1", "values": {"volume": 14.68, "a": 5.606}, "minus_measured": {"volume": 0.51, "a": 0.066}, "volume_above_measured_percent": 3.6}, {"method": "MS2", "program": "VASP 6.6.1", "values": {"volume": 14.25, "a": 5.55}, "minus_measured": {"volume": 0.08, "a": 0.01}, "volume_above_measured_percent": 0.5}, {"method": "OFR2", "program": "VASP 6.6.1", "values": {"volume": 14.09, "a": 5.53}, "minus_measured": {"volume": -0.08, "a": -0.01}, "volume_above_measured_percent": -0.6}, {"method": "revTPSS", "program": "VASP 6.6.1", "values": {"volume": 14.4, "a": 5.569}, "minus_measured": {"volume": 0.23, "a": 0.029}, "volume_above_measured_percent": 1.6}, {"method": "r²SCAN", "program": "our DFT code", "values": {"volume": 14.23, "a": 5.547}, "minus_measured": {"volume": 0.06, "a": 0.007}, "volume_above_measured_percent": 0.4, "vCPU_hours": 0.017, "longest_run": "Our DFT code, r²SCAN relaxation (3 atoms, 6×6×6 k-mesh, 4 steps): 4 s on 4 vCPUs (AMD EPYC)"}, {"method": "r²SCAN", "program": "VASP 6.6.1", "values": {"volume": 14.24, "a": 5.549}, "minus_measured": {"volume": 0.07, "a": 0.009}, "volume_above_measured_percent": 0.5}, {"method": "r²SCAN", "program": "ABINIT 10.8.3", "values": {"volume": 14.26, "a": 5.552}, "minus_measured": {"volume": 0.09, "a": 0.012}, "volume_above_measured_percent": 0.7}, {"method": "r²SCAN+D3", "program": "our DFT code", "values": {"volume": 14.1, "a": 5.532}, "minus_measured": {"volume": -0.07, "a": -0.008}, "volume_above_measured_percent": -0.5, "vCPU_hours": 0.022, "longest_run": "Our DFT code, r²SCAN+D3 relaxation (3 atoms, 6×6×6 k-mesh, 7 steps): 9 s on 4 vCPUs (AMD EPYC)"}, {"method": "r²SCAN+D4", "program": "our DFT code", "values": {"volume": 14.13, "a": 5.535}, "minus_measured": {"volume": -0.04, "a": -0.005}, "volume_above_measured_percent": -0.3, "vCPU_hours": 0.017, "longest_run": "Our DFT code, r²SCAN+D4 relaxation (3 atoms, 1,024 k-points, 2 steps): 6 s on 4 vCPUs (Intel Xeon)"}, {"method": "r²SCAN+rVV10", "program": "our DFT code", "values": {"volume": 14.02, "a": 5.521}, "minus_measured": {"volume": -0.15, "a": -0.019}, "volume_above_measured_percent": -1.0, "vCPU_hours": 0.026, "longest_run": "Our DFT code, r²SCAN+rVV10 relaxation (3 atoms, 6×6×6 k-mesh, 7 steps): 8 s on 4 vCPUs (AMD EPYC)"}, {"method": "r²SCAN-L", "program": "VASP 6.6.1", "values": {"volume": 14.47, "a": 5.579}, "minus_measured": {"volume": 0.3, "a": 0.039}, "volume_above_measured_percent": 2.2}, {"method": "SCAN", "program": "VASP 6.6.1", "values": {"volume": 14.14, "a": 5.537}, "minus_measured": {"volume": -0.03, "a": -0.003}, "volume_above_measured_percent": -0.2}], "hybrid functionals": [{"method": "B3LYP", "program": "our DFT code", "values": {"volume": 14.79, "a": 5.62}, "minus_measured": {"volume": 0.62, "a": 0.08}, "volume_above_measured_percent": 4.4, "vCPU_hours": 0.13, "longest_run": "Our DFT code, B3LYP single point with band energies (3 atoms, 7×7×7 k-mesh, bands at 3 k-points): 14 s on 16 vCPUs (AMD EPYC)"}, {"method": "HSE06", "program": "our DFT code", "values": {"volume": 14.36, "a": 5.565}, "minus_measured": {"volume": 0.19, "a": 0.025}, "volume_above_measured_percent": 1.4, "vCPU_hours": 0.11, "longest_run": "Our DFT code, HSE06 single point with band energies (3 atoms, 7×7×7 k-mesh, bands at 3 k-points): 10 s on 16 vCPUs (Intel Xeon)"}, {"method": "HSE06", "program": "VASP 6.6.1", "values": {"volume": 14.37, "a": 5.566}, "minus_measured": {"volume": 0.2, "a": 0.026}, "volume_above_measured_percent": 1.4}, {"method": "HSE06+D3", "program": "our DFT code", "values": {"volume": 14.07, "a": 5.527}, "minus_measured": {"volume": -0.1, "a": -0.013}, "volume_above_measured_percent": -0.7, "vCPU_hours": 0.094, "longest_run": "Our DFT code, HSE06+D3 relaxation (3 atoms, 5×5×5 k-mesh, 4 steps): 9 s on 16 vCPUs (AMD EPYC)"}, {"method": "HSEsol", "program": "our DFT code", "values": {"volume": 13.79, "a": 5.491}, "minus_measured": {"volume": -0.38, "a": -0.049}, "volume_above_measured_percent": -2.6, "vCPU_hours": 0.16, "longest_run": "Our DFT code, HSEsol relaxation (3 atoms, 5×5×5 k-mesh, 5 steps): 24 s on 16 vCPUs (AMD EPYC)"}, {"method": "PBE0", "program": "our DFT code", "values": {"volume": 14.33, "a": 5.561}, "minus_measured": {"volume": 0.16, "a": 0.021}, "volume_above_measured_percent": 1.2, "vCPU_hours": 0.097, "longest_run": "Our DFT code, PBE0 relaxation (3 atoms, 5×5×5 k-mesh, 4 steps): 10 s on 16 vCPUs (AMD EPYC)"}, {"method": "r²SCAN0", "program": "our DFT code", "values": {"volume": 13.93, "a": 5.509}, "minus_measured": {"volume": -0.24, "a": -0.031}, "volume_above_measured_percent": -1.7, "vCPU_hours": 0.11, "longest_run": "Our DFT code, r²SCAN0 relaxation (3 atoms, 5×5×5 k-mesh, 4 steps): 13 s on 16 vCPUs (AMD EPYC)"}, {"method": "r²SCANh", "program": "our DFT code", "values": {"volume": 14.09, "a": 5.53}, "minus_measured": {"volume": -0.08, "a": -0.01}, "volume_above_measured_percent": -0.5, "vCPU_hours": 0.16, "longest_run": "Our DFT code, r²SCANh relaxation (3 atoms, 5×5×5 k-mesh, 4 steps): 18 s on 16 vCPUs (Intel Xeon)"}]}}